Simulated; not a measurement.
{"formula": "AgI", "space_group": "P6_3mc", "property": "cell", "units": {"volume": "Å³ per atom", "a": "Å", "c": "Å"}, "notes": ["The measured volume is a single paper's, mostly at room temperature, and other papers' can differ from it by 1 or 2%.", "A calculated cell leaves out zero-point and thermal expansion, unless its method names them.", "The starting structure is a measured one from the Crystallography Open Database, with 4 atoms in the primitive cell.", "A method without structure_from relaxed the crystal itself. Its time sums all of its runs on this crystal, with any search of magnetic orders. A method with structure_from starts from that ground state, whose runs its time leaves out, and so does one with relaxed_again_from, which then relaxes the crystal by its own method. Runs on elements and free atoms, which many crystals share, are mostly left out too. Machines differ, so like runs' times can differ severalfold. K-points are counted before symmetry."], "measured": [{"quantity": "volume", "value": 34.3, "conditions": "at an unlisted temperature", "source": "Helmholz, The Journal of Chemical Physics, 1935; COD 1011025", "remark": "Cells that old were often given in kX units, and so may be 0.2% too short."}, {"quantity": "a", "value": 4.59, "conditions": "at an unlisted temperature", "source": "Helmholz, The Journal of Chemical Physics, 1935; COD 1011025"}, {"quantity": "c", "value": 7.52, "conditions": "at an unlisted temperature", "source": "Helmholz, The Journal of Chemical Physics, 1935; COD 1011025"}], "calculated": {"the local density approximation": [{"method": "LDA", "program": "our DFT code", "values": {"volume": 32.0, "a": 4.49, "c": 7.331}, "minus_measured": {"volume": -2.3, "a": -0.1, "c": -0.189}, "volume_above_measured_percent": -6.7, "vCPU_hours": 0.046, "longest_run": "Our DFT code, LDA single point (4 atoms, 75 k-points, spin-polarised, light settings): 7 s on 4 vCPUs (Intel Xeon)"}], "GGAs": [{"method": "AM05", "program": "VASP 6.6.1", "values": {"volume": 34.36, "a": 4.599, "c": 7.505}, "minus_measured": {"volume": 0.06, "a": 0.009, "c": -0.015}, "volume_above_measured_percent": 0.2}, {"method": "BLYP", "program": "our DFT code", "values": {"volume": 39.65, "a": 4.816, "c": 7.894}, "minus_measured": {"volume": 5.35, "a": 0.226, "c": 0.374}, "volume_above_measured_percent": 15.6, "vCPU_hours": 0.049, "longest_run": "Our DFT code, BLYP relaxation (4 atoms, 320 k-points, 5 steps): 13 s on 4 vCPUs (AMD EPYC)"}, {"method": "PBE", "program": "VASP 6.6.1", "values": {"volume": 36.39, "a": 4.684, "c": 7.659}, "minus_measured": {"volume": 2.09, "a": 0.094, "c": 0.139}, "volume_above_measured_percent": 6.1}, {"method": "PBE", "program": "our DFT code", "values": {"volume": 36.41, "a": 4.685, "c": 7.662}, "minus_measured": {"volume": 2.11, "a": 0.095, "c": 0.142}, "volume_above_measured_percent": 6.2, "vCPU_hours": 0.047, "longest_run": "Our DFT code, PBE single point (4 atoms, 75 k-points, spin-polarised): 9 s on 4 vCPUs (Intel Xeon)"}, {"method": "PBEsol", "program": "our DFT code", "values": {"volume": 33.57, "a": 4.562, "c": 7.45}, "minus_measured": {"volume": -0.73, "a": -0.028, "c": -0.07}, "volume_above_measured_percent": -2.1, "vCPU_hours": 0.056, "longest_run": "Our DFT code, PBEsol single point with band energies (4 atoms, 75 k-points, bands at 60 k-points): 12 s on 4 vCPUs (Intel Xeon)"}, {"method": "PBEsol", "program": "VASP 6.6.1", "values": {"volume": 33.66, "a": 4.569, "c": 7.448}, "minus_measured": {"volume": -0.64, "a": -0.021, "c": -0.072}, "volume_above_measured_percent": -1.9}, {"method": "revPBE", "program": "our DFT code", "values": {"volume": 38.42, "a": 4.769, "c": 7.802}, "minus_measured": {"volume": 4.12, "a": 0.179, "c": 0.282}, "volume_above_measured_percent": 12.0, "vCPU_hours": 0.048, "longest_run": "Our DFT code, revPBE relaxation (4 atoms, 320 k-points, 5 steps): 13 s on 4 vCPUs (AMD EPYC)"}, {"method": "RPBE", "program": "our DFT code", "values": {"volume": 39.2, "a": 4.8, "c": 7.858}, "minus_measured": {"volume": 4.9, "a": 0.21, "c": 0.338}, "volume_above_measured_percent": 14.3, "vCPU_hours": 0.046, "longest_run": "Our DFT code, RPBE relaxation (4 atoms, 75 k-points, 8 steps): 10 s on 4 vCPUs (AMD EPYC)"}], "GGAs with dispersion forces": [{"method": "BEEF-vdW", "program": "VASP 6.6.1", "values": {"volume": 38.37, "a": 4.759, "c": 7.826}, "minus_measured": {"volume": 4.07, "a": 0.169, "c": 0.306}, "volume_above_measured_percent": 11.9}, {"method": "optB86b-vdW", "program": "VASP 6.6.1", "values": {"volume": 34.88, "a": 4.615, "c": 7.564}, "minus_measured": {"volume": 0.58, "a": 0.025, "c": 0.044}, "volume_above_measured_percent": 1.7}, {"method": "optB88-vdW", "program": "VASP 6.6.1", "values": {"volume": 35.64, "a": 4.643, "c": 7.637}, "minus_measured": {"volume": 1.34, "a": 0.053, "c": 0.117}, "volume_above_measured_percent": 3.9}, {"method": "PBE+D3", "program": "our DFT code", "values": {"volume": 34.37, "a": 4.591, "c": 7.531}, "minus_measured": {"volume": 0.07, "a": 0.001, "c": 0.011}, "volume_above_measured_percent": 0.2, "vCPU_hours": 0.04, "longest_run": "Our DFT code, PBE+D3 relaxation (4 atoms, 75 k-points, 9 steps): 8 s on 4 vCPUs (AMD EPYC)"}, {"method": "rev-vdW-DF2", "program": "VASP 6.6.1", "values": {"volume": 35.03, "a": 4.617, "c": 7.59}, "minus_measured": {"volume": 0.73, "a": 0.027, "c": 0.07}, "volume_above_measured_percent": 2.1}, {"method": "revPBE+D3", "program": "our DFT code", "values": {"volume": 34.0, "a": 4.566, "c": 7.532}, "minus_measured": {"volume": -0.3, "a": -0.024, "c": 0.012}, "volume_above_measured_percent": -0.9, "vCPU_hours": 0.042, "longest_run": "Our DFT code, revPBE+D3 relaxation (4 atoms, 75 k-points, 9 steps): 9 s on 4 vCPUs (AMD EPYC)"}, {"method": "rVV10", "program": "VASP 6.6.1", "values": {"volume": 36.19, "a": 4.668, "c": 7.671}, "minus_measured": {"volume": 1.89, "a": 0.078, "c": 0.151}, "volume_above_measured_percent": 5.5}, {"method": "vdW-DF-cx", "program": "VASP 6.6.1", "values": {"volume": 34.22, "a": 4.589, "c": 7.506}, "minus_measured": {"volume": -0.08, "a": -0.001, "c": -0.014}, "volume_above_measured_percent": -0.2}, {"method": "vdW-DF2", "program": "VASP 6.6.1", "values": {"volume": 40.19, "a": 4.832, "c": 7.952}, "minus_measured": {"volume": 5.89, "a": 0.242, "c": 0.432}, "volume_above_measured_percent": 17.2}, {"method": "vdW-DF3-opt2", "program": "VASP 6.6.1", "values": {"volume": 34.77, "a": 4.611, "c": 7.554}, "minus_measured": {"volume": 0.47, "a": 0.021, "c": 0.034}, "volume_above_measured_percent": 1.4}], "meta-GGAs": [{"method": "LAK", "program": "VASP 6.6.1", "values": {"volume": 38.25, "a": 4.752, "c": 7.824}, "minus_measured": {"volume": 3.95, "a": 0.162, "c": 0.304}, "volume_above_measured_percent": 11.5}, {"method": "MS2", "program": "VASP 6.6.1", "values": {"volume": 34.56, "a": 4.608, "c": 7.517}, "minus_measured": {"volume": 0.26, "a": 0.018, "c": -0.003}, "volume_above_measured_percent": 0.8}, {"method": "OFR2", "program": "VASP 6.6.1", "values": {"volume": 34.04, "a": 4.586, "c": 7.477}, "minus_measured": {"volume": -0.26, "a": -0.004, "c": -0.043}, "volume_above_measured_percent": -0.8}, {"method": "revTPSS", "program": "VASP 6.6.1", "values": {"volume": 35.29, "a": 4.649, "c": 7.541}, "minus_measured": {"volume": 0.99, "a": 0.059, "c": 0.021}, "volume_above_measured_percent": 2.9}, {"method": "r²SCAN", "program": "our DFT code", "values": {"volume": 35.57, "a": 4.651, "c": 7.596}, "minus_measured": {"volume": 1.27, "a": 0.061, "c": 0.076}, "volume_above_measured_percent": 3.7, "vCPU_hours": 0.061, "longest_run": "Our DFT code, r²SCAN relaxation (4 atoms, 320 k-points, 4 steps): 15 s on 4 vCPUs (AMD EPYC)"}, {"method": "r²SCAN", "program": "VASP 6.6.1", "values": {"volume": 35.55, "a": 4.65, "c": 7.594}, "minus_measured": {"volume": 1.25, "a": 0.06, "c": 0.074}, "volume_above_measured_percent": 3.6}, {"method": "r²SCAN", "program": "ABINIT 10.8.3", "values": {"volume": 35.79, "a": 4.661, "c": 7.609}, "minus_measured": {"volume": 1.49, "a": 0.071, "c": 0.089}, "volume_above_measured_percent": 4.3}, {"method": "r²SCAN+D3", "program": "our DFT code", "values": {"volume": 34.75, "a": 4.611, "c": 7.55}, "minus_measured": {"volume": 0.45, "a": 0.021, "c": 0.03}, "volume_above_measured_percent": 1.3, "vCPU_hours": 0.05, "longest_run": "Our DFT code, r²SCAN+D3 relaxation (4 atoms, 75 k-points, 9 steps): 15 s on 4 vCPUs (AMD EPYC)"}, {"method": "r²SCAN+D4", "program": "our DFT code", "values": {"volume": 34.96, "a": 4.622, "c": 7.56}, "minus_measured": {"volume": 0.66, "a": 0.032, "c": 0.04}, "volume_above_measured_percent": 1.9, "vCPU_hours": 0.056, "longest_run": "Our DFT code, r²SCAN+D4 relaxation (4 atoms, 75 k-points, 9 steps): 15 s on 4 vCPUs (AMD EPYC)"}, {"method": "r²SCAN+rVV10", "program": "our DFT code", "values": {"volume": 34.61, "a": 4.605, "c": 7.538}, "minus_measured": {"volume": 0.31, "a": 0.015, "c": 0.018}, "volume_above_measured_percent": 0.9, "vCPU_hours": 0.12, "longest_run": "Our DFT code, r²SCAN+rVV10 relaxation (4 atoms, 75 k-points, 9 steps): 53 s on 4 vCPUs (Intel Xeon)"}, {"method": "r²SCAN-L", "program": "VASP 6.6.1", "values": {"volume": 36.12, "a": 4.675, "c": 7.633}, "minus_measured": {"volume": 1.82, "a": 0.085, "c": 0.113}, "volume_above_measured_percent": 5.3}, {"method": "SCAN", "program": "VASP 6.6.1", "values": {"volume": 34.97, "a": 4.618, "c": 7.574}, "minus_measured": {"volume": 0.67, "a": 0.028, "c": 0.054}, "volume_above_measured_percent": 1.9}], "hybrid functionals": [{"method": "B3LYP", "program": "our DFT code", "values": {"volume": 38.78, "a": 4.784, "c": 7.826}, "minus_measured": {"volume": 4.48, "a": 0.194, "c": 0.306}, "volume_above_measured_percent": 13.0, "vCPU_hours": 0.24, "longest_run": "Our DFT code, B3LYP relaxation (4 atoms, 48 k-points, 5 steps): 31 s on 16 vCPUs (AMD EPYC)"}, {"method": "HSE06", "program": "our DFT code", "values": {"volume": 36.31, "a": 4.684, "c": 7.644}, "minus_measured": {"volume": 2.01, "a": 0.094, "c": 0.124}, "volume_above_measured_percent": 5.9, "vCPU_hours": 0.34, "longest_run": "Our DFT code, HSE06 relaxation (4 atoms, 48 k-points, 4 steps): 32 s on 16 vCPUs (AMD EPYC)"}, {"method": "HSE06", "program": "VASP 6.6.1", "values": {"volume": 36.27, "a": 4.681, "c": 7.645}, "minus_measured": {"volume": 1.97, "a": 0.091, "c": 0.125}, "volume_above_measured_percent": 5.7}, {"method": "HSE06+D3", "program": "our DFT code", "values": {"volume": 33.8, "a": 4.566, "c": 7.489}, "minus_measured": {"volume": -0.5, "a": -0.024, "c": -0.031}, "volume_above_measured_percent": -1.5, "vCPU_hours": 0.47, "longest_run": "Our DFT code, HSE06+D3 relaxation (4 atoms, 48 k-points, 4 steps): 72 s on 16 vCPUs (AMD EPYC)"}, {"method": "HSEsol", "program": "our DFT code", "values": {"volume": 34.21, "a": 4.593, "c": 7.489}, "minus_measured": {"volume": -0.09, "a": 0.003, "c": -0.031}, "volume_above_measured_percent": -0.3, "vCPU_hours": 0.27, "longest_run": "Our DFT code, HSEsol relaxation (4 atoms, 48 k-points, 4 steps): 37 s on 16 vCPUs (Intel Xeon)"}, {"method": "PBE0", "program": "our DFT code", "values": {"volume": 36.23, "a": 4.681, "c": 7.637}, "minus_measured": {"volume": 1.93, "a": 0.091, "c": 0.117}, "volume_above_measured_percent": 5.6, "vCPU_hours": 0.28, "longest_run": "Our DFT code, PBE0 relaxation (4 atoms, 48 k-points, 4 steps): 41 s on 16 vCPUs (AMD EPYC)"}, {"method": "r²SCAN0", "program": "our DFT code", "values": {"volume": 35.8, "a": 4.664, "c": 7.603}, "minus_measured": {"volume": 1.5, "a": 0.074, "c": 0.083}, "volume_above_measured_percent": 4.4, "vCPU_hours": 0.21, "longest_run": "Our DFT code, r²SCAN0 relaxation (4 atoms, 48 k-points, 4 steps): 26 s on 16 vCPUs (AMD EPYC)"}, {"method": "r²SCANh", "program": "our DFT code", "values": {"volume": 35.73, "a": 4.659, "c": 7.601}, "minus_measured": {"volume": 1.43, "a": 0.069, "c": 0.081}, "volume_above_measured_percent": 4.2, "vCPU_hours": 0.17, "longest_run": "Our DFT code, r²SCANh relaxation (4 atoms, 48 k-points, 3 steps): 19 s on 16 vCPUs (AMD EPYC)"}]}}